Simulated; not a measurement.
{"formula": "NbSi2", "space_group": "P6_222", "property": "cell", "units": {"volume": "Å³ per atom", "a": "Å", "c": "Å"}, "notes": ["The measured volume is a single paper's, mostly at room temperature, and other papers' can differ from it by 1 or 2%.", "A calculated cell leaves out zero-point and thermal expansion, unless its method names them.", "The starting structure is a measured one from the Crystallography Open Database, with 9 atoms in the primitive cell.", "Each ground state has the lowest of a few collinear magnetic orders, which needn't be the real crystal's.", "A method without structure_from relaxed the crystal itself. Its time sums all of its runs on this crystal, with any search of magnetic orders. A method with structure_from starts from that ground state, whose runs its time leaves out, and so does one with relaxed_again_from, which then relaxes the crystal by its own method. Runs on elements and free atoms, which many crystals share, are mostly left out too. Machines differ, so like runs' times can differ severalfold. K-points are counted before symmetry."], "measured": [{"quantity": "volume", "value": 14.6, "conditions": "at an unlisted temperature", "source": "Materials Research Society Symposia Proceedings 646 N4.3.1, 2001; COD 1532204"}, {"quantity": "a", "value": 4.797, "conditions": "at an unlisted temperature", "source": "Materials Research Society Symposia Proceedings 646 N4.3.1, 2001; COD 1532204"}, {"quantity": "c", "value": 6.592, "conditions": "at an unlisted temperature", "source": "Materials Research Society Symposia Proceedings 646 N4.3.1, 2001; COD 1532204"}], "calculated": {"learned potentials": [{"method": "MACE-MPA-0 (a learned potential that was trained on PBE), at its own relaxed structure and not DFT's", "program": "UPET 0.3.1; MACE 0.3.16; ASE 3.30", "calculation": "a look by learned potentials", "values": {"volume": 14.68}, "minus_measured": {"volume": 0.08}, "vCPU_hours": 0.27, "longest_run": "The learned potentials MACE-MPA-0, PET-MAD, PET-OMat and PET-OMATPES, relaxation in each (22 atoms): 30 s on 4 vCPUs (AMD EPYC)", "time_is_shared_with": ["PET-MAD", "PET-OMATPES", "PET-OMat"]}, {"method": "PET-MAD (a learned potential that was trained on r²SCAN), at its own relaxed structure and not DFT's", "program": "UPET 0.3.1; MACE 0.3.16; ASE 3.30", "calculation": "a look by learned potentials", "values": {"volume": 14.48}, "minus_measured": {"volume": -0.12}, "vCPU_hours": 0.27, "longest_run": "The learned potentials MACE-MPA-0, PET-MAD, PET-OMat and PET-OMATPES, relaxation in each (22 atoms): 30 s on 4 vCPUs (AMD EPYC)", "time_is_shared_with": ["PET-OMATPES", "PET-OMat", "MACE-MPA-0"]}, {"method": "PET-OMat (a learned potential that was trained on PBE), at its own relaxed structure and not DFT's", "program": "UPET 0.3.1; MACE 0.3.16; ASE 3.30", "calculation": "a look by learned potentials", "values": {"volume": 14.8}, "minus_measured": {"volume": 0.2}, "vCPU_hours": 0.27, "longest_run": "The learned potentials MACE-MPA-0, PET-MAD, PET-OMat and PET-OMATPES, relaxation in each (22 atoms): 30 s on 4 vCPUs (AMD EPYC)", "time_is_shared_with": ["PET-MAD", "PET-OMATPES", "MACE-MPA-0"]}, {"method": "PET-OMATPES (a learned potential that was trained on r²SCAN), at its own relaxed structure and not DFT's", "program": "UPET 0.3.1; MACE 0.3.16; ASE 3.30", "calculation": "a look by learned potentials", "values": {"volume": 14.64}, "minus_measured": {"volume": 0.04}, "vCPU_hours": 0.27, "longest_run": "The learned potentials MACE-MPA-0, PET-MAD, PET-OMat and PET-OMATPES, relaxation in each (22 atoms): 30 s on 4 vCPUs (AMD EPYC)", "time_is_shared_with": ["PET-MAD", "PET-OMat", "MACE-MPA-0"]}], "the local density approximation": [{"method": "LDA", "program": "our DFT code", "values": {"volume": 14.16, "a": 4.745, "c": 6.534}, "minus_measured": {"volume": -0.44, "a": -0.052, "c": -0.058}, "volume_above_measured_percent": -3.0, "magnetic_order": "none", "vCPU_hours": 0.088, "longest_run": "Our DFT code, LDA single point with band energies (9 atoms, 486 k-points, bands at 152 k-points): 22 s on 4 vCPUs (AMD EPYC)"}], "GGAs": [{"method": "AM05", "program": "VASP 6.6.1", "values": {"volume": 14.29, "a": 4.755, "c": 6.567}, "minus_measured": {"volume": -0.31, "a": -0.042, "c": -0.025}, "volume_above_measured_percent": -2.1, "magnetic_order": "none"}, {"method": "BLYP", "program": "our DFT code", "values": {"volume": 15.5, "a": 4.91, "c": 6.678}, "minus_measured": {"volume": 0.9, "a": 0.113, "c": 0.086}, "volume_above_measured_percent": 6.2, "magnetic_order": "none", "vCPU_hours": 0.22, "longest_run": "Our DFT code, BLYP single point (18 atoms, 147 k-points, spin-polarised, light settings): 17 s on 4 vCPUs (Intel Xeon)"}, {"method": "PBE", "program": "VASP 6.6.1", "values": {"volume": 14.74, "a": 4.812, "c": 6.615}, "minus_measured": {"volume": 0.14, "a": 0.015, "c": 0.023}, "volume_above_measured_percent": 1.0, "magnetic_order": "none"}, {"method": "PBE", "program": "our DFT code", "values": {"volume": 14.74, "a": 4.813, "c": 6.612}, "minus_measured": {"volume": 0.14, "a": 0.016, "c": 0.02}, "volume_above_measured_percent": 1.0, "magnetic_order": "none", "vCPU_hours": 0.074, "longest_run": "Our DFT code, PBE relaxation (9 atoms, 800 k-points, 3 steps): 17 s on 4 vCPUs (AMD EPYC)"}, {"method": "PBEsol", "program": "our DFT code", "values": {"volume": 14.38, "a": 4.77, "c": 6.57}, "minus_measured": {"volume": -0.22, "a": -0.027, "c": -0.022}, "volume_above_measured_percent": -1.5, "magnetic_order": "none", "vCPU_hours": 0.076, "longest_run": "Our DFT code, PBEsol single point with band energies (9 atoms, 384 k-points, bands at 152 k-points): 19 s on 4 vCPUs (AMD EPYC)"}, {"method": "PBEsol", "program": "VASP 6.6.1", "values": {"volume": 14.4, "a": 4.77, "c": 6.576}, "minus_measured": {"volume": -0.2, "a": -0.027, "c": -0.016}, "volume_above_measured_percent": -1.4, "magnetic_order": "none"}, {"method": "revPBE", "program": "our DFT code", "values": {"volume": 14.88, "a": 4.829, "c": 6.632}, "minus_measured": {"volume": 0.28, "a": 0.032, "c": 0.04}, "volume_above_measured_percent": 2.0, "magnetic_order": "none", "vCPU_hours": 0.22, "longest_run": "Our DFT code, revPBE relaxation (9 atoms, 800 k-points, 3 steps): 16 s on 4 vCPUs (AMD EPYC)"}, {"method": "RPBE", "program": "our DFT code", "values": {"volume": 14.94, "a": 4.835, "c": 6.642}, "minus_measured": {"volume": 0.34, "a": 0.038, "c": 0.05}, "volume_above_measured_percent": 2.3, "magnetic_order": "none", "vCPU_hours": 0.21, "longest_run": "Our DFT code, RPBE single point (9 atoms, 384 k-points, spin-polarised, light settings): 19 s on 4 vCPUs (AMD EPYC)"}], "GGAs with dispersion forces": [{"method": "BEEF-vdW", "program": "VASP 6.6.1", "values": {"volume": 14.66, "a": 4.803, "c": 6.606}, "minus_measured": {"volume": 0.06, "a": 0.006, "c": 0.014}, "volume_above_measured_percent": 0.5, "magnetic_order": "none"}, {"method": "optB86b-vdW", "program": "VASP 6.6.1", "values": {"volume": 14.68, "a": 4.805, "c": 6.606}, "minus_measured": {"volume": 0.08, "a": 0.008, "c": 0.014}, "volume_above_measured_percent": 0.5, "magnetic_order": "none"}, {"method": "optB88-vdW", "program": "VASP 6.6.1", "values": {"volume": 14.94, "a": 4.84, "c": 6.627}, "minus_measured": {"volume": 0.34, "a": 0.043, "c": 0.035}, "volume_above_measured_percent": 2.3, "magnetic_order": "none"}, {"method": "PBE+D3", "program": "our DFT code", "values": {"volume": 14.21, "a": 4.75, "c": 6.548}, "minus_measured": {"volume": -0.39, "a": -0.047, "c": -0.044}, "volume_above_measured_percent": -2.6, "magnetic_order": "none", "vCPU_hours": 0.099, "longest_run": "Our DFT code, PBE+D3 single point with band energies (9 atoms, 486 k-points, bands at 152 k-points): 13 s on 4 vCPUs (Intel Xeon)"}, {"method": "rev-vdW-DF2", "program": "VASP 6.6.1", "values": {"volume": 14.69, "a": 4.806, "c": 6.607}, "minus_measured": {"volume": 0.09, "a": 0.009, "c": 0.015}, "volume_above_measured_percent": 0.6, "magnetic_order": "none"}, {"method": "revPBE+D3", "program": "our DFT code", "values": {"volume": 13.89, "a": 4.71, "c": 6.507}, "minus_measured": {"volume": -0.71, "a": -0.087, "c": -0.085}, "volume_above_measured_percent": -4.8, "magnetic_order": "none", "vCPU_hours": 0.093, "longest_run": "Our DFT code, revPBE+D3 single point with band energies (9 atoms, 486 k-points, bands at 152 k-points): 22 s on 4 vCPUs (AMD EPYC)"}, {"method": "rVV10", "program": "VASP 6.6.1", "values": {"volume": 14.95, "a": 4.839, "c": 6.636}, "minus_measured": {"volume": 0.35, "a": 0.042, "c": 0.044}, "volume_above_measured_percent": 2.5, "magnetic_order": "none"}, {"method": "vdW-DF-cx", "program": "VASP 6.6.1", "values": {"volume": 14.54, "a": 4.788, "c": 6.594}, "minus_measured": {"volume": -0.06, "a": -0.009, "c": 0.002}, "volume_above_measured_percent": -0.4, "magnetic_order": "none"}, {"method": "vdW-DF2", "program": "VASP 6.6.1", "values": {"volume": 15.68, "a": 4.932, "c": 6.702}, "minus_measured": {"volume": 1.08, "a": 0.135, "c": 0.11}, "volume_above_measured_percent": 7.5, "magnetic_order": "none"}, {"method": "vdW-DF3-opt2", "program": "VASP 6.6.1", "values": {"volume": 14.65, "a": 4.802, "c": 6.602}, "minus_measured": {"volume": 0.05, "a": 0.005, "c": 0.01}, "volume_above_measured_percent": 0.4, "magnetic_order": "none"}], "meta-GGAs": [{"method": "LAK", "program": "VASP 6.6.1", "values": {"volume": 14.77, "a": 4.823, "c": 6.598}, "minus_measured": {"volume": 0.17, "a": 0.026, "c": 0.006}, "volume_above_measured_percent": 1.2, "magnetic_order": "none"}, {"method": "MS2", "program": "VASP 6.6.1", "values": {"volume": 14.49, "a": 4.788, "c": 6.568}, "minus_measured": {"volume": -0.11, "a": -0.009, "c": -0.024}, "volume_above_measured_percent": -0.7, "magnetic_order": "none"}, {"method": "OFR2", "program": "VASP 6.6.1", "values": {"volume": 14.5, "a": 4.787, "c": 6.578}, "minus_measured": {"volume": -0.1, "a": -0.01, "c": -0.014}, "volume_above_measured_percent": -0.6, "magnetic_order": "none"}, {"method": "revTPSS", "program": "VASP 6.6.1", "values": {"volume": 14.39, "a": 4.768, "c": 6.576}, "minus_measured": {"volume": -0.21, "a": -0.029, "c": -0.016}, "volume_above_measured_percent": -1.4, "magnetic_order": "none"}, {"method": "r²SCAN", "program": "our DFT code", "values": {"volume": 14.56, "a": 4.796, "c": 6.579}, "minus_measured": {"volume": -0.04, "a": -0.001, "c": -0.013}, "volume_above_measured_percent": -0.3, "magnetic_order": "none", "vCPU_hours": 0.09, "longest_run": "Our DFT code, r²SCAN single point with band energies (9 atoms, 384 k-points, bands at 152 k-points): 21 s on 4 vCPUs (AMD EPYC)"}, {"method": "r²SCAN", "program": "VASP 6.6.1", "values": {"volume": 14.56, "a": 4.796, "c": 6.579}, "minus_measured": {"volume": -0.04, "a": -0.001, "c": -0.013}, "volume_above_measured_percent": -0.2, "magnetic_order": "none"}, {"method": "r²SCAN", "program": "ABINIT 10.8.3", "values": {"volume": 14.54, "a": 4.793, "c": 6.577}, "minus_measured": {"volume": -0.06, "a": -0.004, "c": -0.015}, "volume_above_measured_percent": -0.4, "magnetic_order": "none"}, {"method": "r²SCAN+D3", "program": "our DFT code", "values": {"volume": 14.32, "a": 4.766, "c": 6.551}, "minus_measured": {"volume": -0.28, "a": -0.031, "c": -0.041}, "volume_above_measured_percent": -1.9, "magnetic_order": "none", "vCPU_hours": 0.077, "longest_run": "Our DFT code, r²SCAN+D3 single point with band energies (9 atoms, 384 k-points, bands at 152 k-points): 18 s on 4 vCPUs (AMD EPYC)"}, {"method": "r²SCAN+D4", "program": "our DFT code", "values": {"volume": 14.44, "a": 4.781, "c": 6.566}, "minus_measured": {"volume": -0.16, "a": -0.016, "c": -0.026}, "volume_above_measured_percent": -1.1, "magnetic_order": "none", "vCPU_hours": 0.074, "longest_run": "Our DFT code, r²SCAN+D4 single point with band energies (9 atoms, 384 k-points, bands at 152 k-points): 20 s on 4 vCPUs (AMD EPYC)"}, {"method": "r²SCAN+rVV10", "program": "our DFT code", "values": {"volume": 14.49, "a": 4.787, "c": 6.573}, "minus_measured": {"volume": -0.11, "a": -0.01, "c": -0.019}, "volume_above_measured_percent": -0.7, "magnetic_order": "none", "vCPU_hours": 0.084, "longest_run": "Our DFT code, r²SCAN+rVV10 single point (9 atoms, 100 k-points, spin-polarised): 9 s on 4 vCPUs (Intel Xeon)"}, {"method": "r²SCAN-L", "program": "VASP 6.6.1", "values": {"volume": 14.62, "a": 4.806, "c": 6.578}, "minus_measured": {"volume": 0.02, "a": 0.009, "c": -0.014}, "volume_above_measured_percent": 0.1, "magnetic_order": "none"}, {"method": "SCAN", "program": "VASP 6.6.1", "values": {"volume": 14.51, "a": 4.794, "c": 6.562}, "minus_measured": {"volume": -0.09, "a": -0.003, "c": -0.03}, "volume_above_measured_percent": -0.6, "magnetic_order": "none"}], "hybrid functionals": [{"method": "B3LYP", "program": "our DFT code", "values": {"volume": 15.0, "a": 4.855, "c": 6.615}, "minus_measured": {"volume": 0.4, "a": 0.058, "c": 0.023}, "volume_above_measured_percent": 2.8, "magnetic_order": "none", "vCPU_hours": 1.2, "longest_run": "Our DFT code, B3LYP single point (9 atoms, 108 k-points, spin-polarised): 2.0 min on 16 vCPUs (AMD EPYC)"}, {"method": "HSE06", "program": "our DFT code", "values": {"volume": 14.42, "a": 4.778, "c": 6.566}, "minus_measured": {"volume": -0.18, "a": -0.019, "c": -0.026}, "volume_above_measured_percent": -1.2, "magnetic_order": "none", "vCPU_hours": 0.66, "longest_run": "Our DFT code, HSE06 relaxation (9 atoms, 108 k-points, 4 steps): 48 s on 16 vCPUs (AMD EPYC)"}, {"method": "HSE06", "program": "VASP 6.6.1", "values": {"volume": 14.44, "a": 4.794, "c": 6.531}, "minus_measured": {"volume": -0.16, "a": -0.003, "c": -0.061}, "volume_above_measured_percent": -1.0, "magnetic_order": "ferromagnetic, too faint to trust"}, {"method": "HSE06+D3", "program": "our DFT code", "values": {"volume": 13.81, "a": 4.703, "c": 6.489}, "minus_measured": {"volume": -0.79, "a": -0.094, "c": -0.103}, "volume_above_measured_percent": -5.4, "magnetic_order": "none", "vCPU_hours": 0.74, "longest_run": "Our DFT code, HSE06+D3 relaxation (9 atoms, 108 k-points, 5 steps): 71 s on 16 vCPUs (AMD EPYC)"}, {"method": "HSEsol", "program": "our DFT code", "values": {"volume": 14.2, "a": 4.751, "c": 6.539}, "minus_measured": {"volume": -0.4, "a": -0.046, "c": -0.053}, "volume_above_measured_percent": -2.7, "magnetic_order": "none", "vCPU_hours": 0.79, "longest_run": "Our DFT code, HSEsol relaxation (9 atoms, 108 k-points, 5 steps): 62 s on 16 vCPUs (AMD EPYC)"}, {"method": "PBE0", "program": "our DFT code", "values": {"volume": 14.39, "a": 4.774, "c": 6.562}, "minus_measured": {"volume": -0.21, "a": -0.023, "c": -0.03}, "volume_above_measured_percent": -1.4, "magnetic_order": "none", "vCPU_hours": 0.93, "longest_run": "Our DFT code, PBE0 relaxation (9 atoms, 108 k-points, 4 steps): 55 s on 16 vCPUs (AMD EPYC)"}, {"method": "r²SCAN0", "program": "our DFT code", "values": {"volume": 14.29, "a": 4.763, "c": 6.547}, "minus_measured": {"volume": -0.31, "a": -0.034, "c": -0.045}, "volume_above_measured_percent": -2.1, "magnetic_order": "none", "vCPU_hours": 1.6, "longest_run": "Our DFT code, r²SCAN0 single point (9 atoms, 108 k-points, spin-polarised): 2.0 min on 16 vCPUs (Intel Xeon)"}, {"method": "r²SCANh", "program": "our DFT code", "values": {"volume": 14.44, "a": 4.779, "c": 6.571}, "minus_measured": {"volume": -0.16, "a": -0.018, "c": -0.021}, "volume_above_measured_percent": -1.0, "magnetic_order": "none", "vCPU_hours": 0.8, "longest_run": "Our DFT code, r²SCANh relaxation (9 atoms, 108 k-points, 4 steps): 84 s on 16 vCPUs (Intel Xeon)"}]}}